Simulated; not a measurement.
{"formula": "TlSbS2", "space_group": "P-1", "property": "cell", "units": {"volume": "Å³ per atom", "a": "Å", "b": "Å", "c": "Å", "α": "degrees", "β": "degrees", "γ": "degrees"}, "notes": ["The measured volume is a single paper's, mostly at room temperature, and other papers' can differ from it by 1 or 2%.", "A calculated cell leaves out zero-point and thermal expansion, unless its method names them.", "The starting structure is a measured one from the Crystallography Open Database, with 16 atoms in the primitive cell.", "The measured cell has been carried to the calculated one's setting, which needn't be its paper's.", "A method without structure_from relaxed the crystal itself. Its time sums all of its runs on this crystal, with any search of magnetic orders. A method with structure_from starts from that ground state, whose runs its time leaves out, and so does one with relaxed_again_from, which then relaxes the crystal by its own method. Runs on elements and free atoms, which many crystals share, are mostly left out too. Machines differ, so like runs' times can differ severalfold. K-points are counted before symmetry."], "caution": "Some of these results are doubtful; see the notes after them.", "measured": [{"quantity": "volume", "value": 26.66, "conditions": "at an unlisted temperature", "source": "Rey et al., Acta Crystallographica C, 1983; COD 9007704"}, {"quantity": "a", "value": 6.123, "conditions": "at an unlisted temperature", "source": "Rey et al., Acta Crystallographica C, 1983; COD 9007704"}, {"quantity": "b", "value": 6.293, "conditions": "at an unlisted temperature", "source": "Rey et al., Acta Crystallographica C, 1983; COD 9007704"}, {"quantity": "c", "value": 11.838, "conditions": "at an unlisted temperature", "source": "Rey et al., Acta Crystallographica C, 1983; COD 9007704"}, {"quantity": "α", "value": 101.34, "conditions": "at an unlisted temperature", "source": "Rey et al., Acta Crystallographica C, 1983; COD 9007704"}, {"quantity": "β", "value": 98.39, "conditions": "at an unlisted temperature", "source": "Rey et al., Acta Crystallographica C, 1983; COD 9007704"}, {"quantity": "γ", "value": 103.21, "conditions": "at an unlisted temperature", "source": "Rey et al., Acta Crystallographica C, 1983; COD 9007704"}], "calculated": {"the local density approximation": [{"method": "LDA", "program": "our DFT code", "values": {"volume": 24.47, "a": 5.937, "b": 6.178, "c": 11.528, "α": 103.04, "β": 96.06, "γ": 105.14}, "minus_measured": {"volume": -2.19, "a": -0.186, "b": -0.115, "c": -0.31, "α": 1.7, "β": -2.33, "γ": 1.93}, "volume_above_measured_percent": -8.2, "vCPU_hours": 0.65, "longest_run": "Our DFT code, LDA single point (16 atoms, 24 k-points, spin-polarised): 79 s on 4 vCPUs (Intel Xeon)"}], "GGAs": [{"method": "AM05", "program": "VASP 6.6.1", "values": {"volume": 27.04, "a": 6.177, "b": 6.443, "c": 11.748, "α": 102.41, "β": 96.58, "γ": 105.5}, "minus_measured": {"volume": 0.38, "a": 0.054, "b": 0.15, "c": -0.09, "α": 1.07, "β": -1.81, "γ": 2.29}, "volume_above_measured_percent": 1.4}, {"method": "BLYP", "program": "our DFT code", "values": {"volume": 35.43}, "minus_measured": {"volume": 8.77}, "volume_above_measured_percent": 32.9, "vCPU_hours": 0.52, "longest_run": "Our DFT code, BLYP single point (16 atoms, 24 k-points, spin-polarised): 51 s on 4 vCPUs (Intel Xeon)", "notes_on_the_results": {"notes": ["Its relaxed structure has space group P2/c."]}}, {"method": "PBE", "program": "VASP 6.6.1", "values": {"volume": 29.52, "a": 6.345, "b": 6.995, "c": 11.969, "α": 104.76, "β": 96.66, "γ": 109.46}, "minus_measured": {"volume": 2.86, "a": 0.222, "b": 0.702, "c": 0.131, "α": 3.42, "β": -1.73, "γ": 6.25}, "volume_above_measured_percent": 10.7}, {"method": "PBE", "program": "our DFT code", "values": {"volume": 29.48, "a": 6.339, "b": 6.974, "c": 11.953, "α": 104.71, "β": 96.53, "γ": 109.1}, "minus_measured": {"volume": 2.82, "a": 0.216, "b": 0.681, "c": 0.115, "α": 3.37, "β": -1.86, "γ": 5.89}, "volume_above_measured_percent": 10.6, "vCPU_hours": 0.5, "longest_run": "Our DFT code, PBE single point (16 atoms, 24 k-points, spin-polarised): 51 s on 4 vCPUs (Intel Xeon)"}, {"method": "PBEsol", "program": "our DFT code", "values": {"volume": 25.75, "a": 6.056, "b": 6.279, "c": 11.676, "α": 102.53, "β": 96.65, "γ": 104.88}, "minus_measured": {"volume": -0.91, "a": -0.067, "b": -0.014, "c": -0.162, "α": 1.19, "β": -1.74, "γ": 1.67}, "volume_above_measured_percent": -3.4, "vCPU_hours": 0.41, "longest_run": "Our DFT code, PBEsol single point (16 atoms, 24 k-points, spin-polarised): 50 s on 4 vCPUs (Intel Xeon)"}, {"method": "PBEsol", "program": "VASP 6.6.1", "values": {"volume": 25.77, "a": 6.058, "b": 6.28, "c": 11.689, "α": 102.54, "β": 96.73, "γ": 104.95}, "minus_measured": {"volume": -0.89, "a": -0.065, "b": -0.013, "c": -0.149, "α": 1.2, "β": -1.66, "γ": 1.74}, "volume_above_measured_percent": -3.4}, {"method": "revPBE", "program": "our DFT code", "values": {"volume": 40.73}, "minus_measured": {"volume": 14.07}, "volume_above_measured_percent": 52.7, "vCPU_hours": 0.64, "longest_run": "Our DFT code, revPBE single point (16 atoms, 24 k-points, spin-polarised): 79 s on 4 vCPUs (Intel Xeon)", "notes_on_the_results": {"notes": ["Its relaxed structure has space group P2/c."]}}, {"method": "RPBE", "program": "our DFT code", "values": {"volume": 39.05}, "minus_measured": {"volume": 12.39}, "volume_above_measured_percent": 46.4, "vCPU_hours": 0.8, "longest_run": "Our DFT code, RPBE single point (16 atoms, 24 k-points, spin-polarised): 79 s on 4 vCPUs (Intel Xeon)", "notes_on_the_results": {"notes": ["Its relaxed structure has space group P2/c."]}}], "GGAs with dispersion forces": [{"method": "BEEF-vdW", "program": "VASP 6.6.1", "values": {"volume": 30.86, "a": 6.409, "b": 7.08, "c": 12.176, "α": 104.59, "β": 96.69, "γ": 108.91}, "minus_measured": {"volume": 4.2, "a": 0.286, "b": 0.787, "c": 0.338, "α": 3.25, "β": -1.7, "γ": 5.7}, "volume_above_measured_percent": 15.8}, {"method": "optB86b-vdW", "program": "VASP 6.6.1", "values": {"volume": 26.76, "a": 6.13, "b": 6.38, "c": 11.826, "α": 102.43, "β": 97.39, "γ": 104.91}, "minus_measured": {"volume": 0.1, "a": 0.007, "b": 0.087, "c": -0.012, "α": 1.09, "β": -1.0, "γ": 1.7}, "volume_above_measured_percent": 0.3}, {"method": "optB88-vdW", "program": "VASP 6.6.1", "values": {"volume": 27.69, "a": 6.181, "b": 6.576, "c": 11.914, "α": 103.63, "β": 96.91, "γ": 106.13}, "minus_measured": {"volume": 1.03, "a": 0.058, "b": 0.283, "c": 0.076, "α": 2.29, "β": -1.48, "γ": 2.92}, "volume_above_measured_percent": 3.9}, {"method": "PBE+D3", "program": "our DFT code", "values": {"volume": 26.28, "a": 6.097, "b": 6.321, "c": 11.758, "α": 102.3, "β": 97.33, "γ": 104.65}, "minus_measured": {"volume": -0.38, "a": -0.026, "b": 0.028, "c": -0.08, "α": 0.96, "β": -1.06, "γ": 1.44}, "volume_above_measured_percent": -1.4, "vCPU_hours": 0.6, "longest_run": "Our DFT code, PBE+D3 single point (16 atoms, 24 k-points, spin-polarised): 78 s on 4 vCPUs (Intel Xeon)"}, {"method": "rev-vdW-DF2", "program": "VASP 6.6.1", "values": {"volume": 27.0, "a": 6.14, "b": 6.45, "c": 11.843, "α": 102.95, "β": 97.18, "γ": 105.41}, "minus_measured": {"volume": 0.34, "a": 0.017, "b": 0.157, "c": 0.005, "α": 1.61, "β": -1.21, "γ": 2.2}, "volume_above_measured_percent": 1.3}, {"method": "revPBE+D3", "program": "our DFT code", "caution": "Some of these results are doubtful; see the notes after them.", "values": {"volume": 27.83, "a": 6.288, "b": 6.417, "c": 11.909, "α": 102.2, "β": 99.28, "γ": 103.53}, "minus_measured": {"volume": 1.17, "a": 0.165, "b": 0.124, "c": 0.071, "α": 0.86, "β": 0.89, "γ": 0.32}, "volume_above_measured_percent": 4.4, "vCPU_hours": 0.57, "longest_run": "Our DFT code, revPBE+D3 single point (16 atoms, 24 k-points, spin-polarised): 52 s on 4 vCPUs (Intel Xeon)", "notes_on_the_results": {"notes": ["D3's coefficients change steeply with this crystal's size, which may have given it a false cell, energy, modulus or magnetic order."]}}, {"method": "rVV10", "program": "VASP 6.6.1", "values": {"volume": 27.96, "a": 6.188, "b": 6.677, "c": 11.957, "α": 104.85, "β": 96.27, "γ": 107.02}, "minus_measured": {"volume": 1.3, "a": 0.065, "b": 0.384, "c": 0.119, "α": 3.51, "β": -2.12, "γ": 3.81}, "volume_above_measured_percent": 4.9}, {"method": "vdW-DF-cx", "program": "VASP 6.6.1", "values": {"volume": 25.95, "a": 6.075, "b": 6.283, "c": 11.739, "α": 102.31, "β": 97.55, "γ": 104.7}, "minus_measured": {"volume": -0.71, "a": -0.048, "b": -0.01, "c": -0.099, "α": 0.97, "β": -0.84, "γ": 1.49}, "volume_above_measured_percent": -2.7}, {"method": "vdW-DF2", "program": "VASP 6.6.1", "caution": "Some of these results are doubtful; see the notes after them.", "values": {"volume": 32.01, "a": 6.448, "b": 7.25, "c": 12.414, "α": 106.79, "β": 95.44, "γ": 109.42}, "minus_measured": {"volume": 5.35, "a": 0.325, "b": 0.957, "c": 0.576, "α": 5.45, "β": -2.95, "γ": 6.21}, "volume_above_measured_percent": 20.0}, {"method": "vdW-DF3-opt2", "program": "VASP 6.6.1", "values": {"volume": 26.67, "a": 6.115, "b": 6.418, "c": 11.808, "α": 103.01, "β": 97.18, "γ": 105.39}, "minus_measured": {"volume": 0.01, "a": -0.008, "b": 0.125, "c": -0.03, "α": 1.67, "β": -1.21, "γ": 2.18}, "volume_above_measured_percent": 0.0}], "meta-GGAs": [{"method": "LAK", "program": "VASP 6.6.1", "caution": "Some of these results are doubtful; see the notes after them.", "values": {"volume": 30.83, "a": 6.386, "b": 6.995, "c": 12.243, "α": 104.37, "β": 96.01, "γ": 108.22}, "minus_measured": {"volume": 4.17, "a": 0.263, "b": 0.702, "c": 0.405, "α": 3.03, "β": -2.38, "γ": 5.01}, "volume_above_measured_percent": 15.6}, {"method": "MS2", "program": "VASP 6.6.1", "values": {"volume": 27.06, "a": 6.209, "b": 6.299, "c": 11.788, "α": 101.17, "β": 97.13, "γ": 103.46}, "minus_measured": {"volume": 0.4, "a": 0.086, "b": 0.006, "c": -0.05, "α": -0.17, "β": -1.26, "γ": 0.25}, "volume_above_measured_percent": 1.5, "notes_on_the_results": {"notes": ["With the PAW file Sb_sv_GW, MS2's forces can be rough on this run's grid, so the atoms' positions and the cell may be slightly off, and with them the gap and its edges' k-points."]}}, {"method": "OFR2", "program": "VASP 6.6.1", "values": {"volume": 26.55, "a": 6.139, "b": 6.306, "c": 11.739, "α": 101.46, "β": 97.11, "γ": 104.14}, "minus_measured": {"volume": -0.11, "a": 0.016, "b": 0.013, "c": -0.099, "α": 0.12, "β": -1.28, "γ": 0.93}, "volume_above_measured_percent": -0.4}, {"method": "r²SCAN", "program": "our DFT code", "values": {"volume": 27.96, "a": 6.245, "b": 6.45, "c": 11.872, "α": 101.13, "β": 97.42, "γ": 104.02}, "minus_measured": {"volume": 1.3, "a": 0.122, "b": 0.157, "c": 0.034, "α": -0.21, "β": -0.97, "γ": 0.81}, "volume_above_measured_percent": 4.9, "vCPU_hours": 0.46, "longest_run": "Our DFT code, r²SCAN relaxation (16 atoms, 100 k-points, 7 steps): 30 s on 16 vCPUs (AMD EPYC)"}, {"method": "r²SCAN", "program": "VASP 6.6.1", "values": {"volume": 27.95, "a": 6.241, "b": 6.453, "c": 11.872, "α": 101.19, "β": 97.36, "γ": 104.09}, "minus_measured": {"volume": 1.29, "a": 0.118, "b": 0.16, "c": 0.034, "α": -0.15, "β": -1.03, "γ": 0.88}, "volume_above_measured_percent": 4.8}, {"method": "r²SCAN", "program": "ABINIT 10.8.3", "values": {"volume": 28.0, "a": 6.245, "b": 6.457, "c": 11.879, "α": 101.21, "β": 97.33, "γ": 104.07}, "minus_measured": {"volume": 1.34, "a": 0.122, "b": 0.164, "c": 0.041, "α": -0.13, "β": -1.06, "γ": 0.86}, "volume_above_measured_percent": 5.0}, {"method": "r²SCAN+D3", "program": "our DFT code", "values": {"volume": 26.88, "a": 6.163, "b": 6.339, "c": 11.776, "α": 101.34, "β": 97.43, "γ": 103.97}, "minus_measured": {"volume": 0.22, "a": 0.04, "b": 0.046, "c": -0.062, "α": 0.0, "β": -0.96, "γ": 0.76}, "volume_above_measured_percent": 0.8, "vCPU_hours": 0.4, "longest_run": "Our DFT code, r²SCAN+D3 single point with band energies (16 atoms, 24 k-points, bands at 15 k-points): 20 s on 4 vCPUs (Intel Xeon)"}, {"method": "r²SCAN+D4", "program": "our DFT code", "values": {"volume": 27.54, "a": 6.213, "b": 6.404, "c": 11.885, "α": 100.67, "β": 98.66, "γ": 104.28}, "minus_measured": {"volume": 0.88, "a": 0.09, "b": 0.111, "c": 0.047, "α": -0.67, "β": 0.27, "γ": 1.07}, "volume_above_measured_percent": 3.3, "vCPU_hours": 0.46, "longest_run": "Our DFT code, r²SCAN+D4 relaxation (16 atoms, 100 k-points, 5 steps): 25 s on 16 vCPUs (Intel Xeon)"}, {"method": "r²SCAN+rVV10", "program": "our DFT code", "values": {"volume": 26.72, "a": 6.148, "b": 6.319, "c": 11.78, "α": 101.37, "β": 97.6, "γ": 104.03}, "minus_measured": {"volume": 0.06, "a": 0.025, "b": 0.026, "c": -0.058, "α": 0.03, "β": -0.79, "γ": 0.82}, "volume_above_measured_percent": 0.2, "vCPU_hours": 0.42, "longest_run": "Our DFT code, r²SCAN+rVV10 relaxation (16 atoms, 108 k-points, 4 steps): 17 s on 16 vCPUs (Intel Xeon)"}, {"method": "r²SCAN-L", "program": "VASP 6.6.1", "values": {"volume": 28.29, "a": 6.263, "b": 6.485, "c": 11.938, "α": 101.04, "β": 98.08, "γ": 104.05}, "minus_measured": {"volume": 1.63, "a": 0.14, "b": 0.192, "c": 0.1, "α": -0.3, "β": -0.31, "γ": 0.84}, "volume_above_measured_percent": 6.1}, {"method": "SCAN", "program": "VASP 6.6.1", "values": {"volume": 27.58, "a": 6.198, "b": 6.429, "c": 11.853, "α": 101.5, "β": 97.21, "γ": 104.15}, "minus_measured": {"volume": 0.92, "a": 0.075, "b": 0.136, "c": 0.015, "α": 0.16, "β": -1.18, "γ": 0.94}, "volume_above_measured_percent": 3.4}], "hybrid functionals": [{"method": "B3LYP", "program": "our DFT code", "caution": "Some of these results are doubtful; see the notes after them.", "values": {"volume": 33.64, "a": 6.559, "b": 7.592, "c": 12.351, "α": 104.82, "β": 95.31, "γ": 112.14}, "minus_measured": {"volume": 6.98, "a": 0.436, "b": 1.299, "c": 0.513, "α": 3.48, "β": -3.08, "γ": 8.93}, "volume_above_measured_percent": 26.2, "vCPU_hours": 1.9, "longest_run": "Our DFT code, B3LYP relaxation (16 atoms, 18 k-points, 16 steps): 3.2 min on 16 vCPUs (AMD EPYC)"}, {"method": "HSE06", "program": "our DFT code", "values": {"volume": 28.83, "a": 6.306, "b": 6.633, "c": 11.869, "α": 101.42, "β": 97.24, "γ": 105.17}, "minus_measured": {"volume": 2.17, "a": 0.183, "b": 0.34, "c": 0.031, "α": 0.08, "β": -1.15, "γ": 1.96}, "volume_above_measured_percent": 8.1, "vCPU_hours": 1.4, "longest_run": "Our DFT code, HSE06 relaxation (16 atoms, 18 k-points, 10 steps): 83 s on 16 vCPUs (AMD EPYC)"}, {"method": "HSE06", "program": "VASP 6.6.1", "values": {"volume": 29.53, "a": 6.33, "b": 7.284, "c": 11.896, "α": 102.89, "β": 97.22, "γ": 114.31}, "minus_measured": {"volume": 2.87, "a": 0.207, "b": 0.991, "c": 0.058, "α": 1.55, "β": -1.17, "γ": 11.1}, "volume_above_measured_percent": 10.7}, {"method": "HSE06+D3", "program": "our DFT code", "values": {"volume": 25.37, "a": 6.043, "b": 6.212, "c": 11.618, "α": 101.69, "β": 97.94, "γ": 104.17}, "minus_measured": {"volume": -1.29, "a": -0.08, "b": -0.081, "c": -0.22, "α": 0.35, "β": -0.45, "γ": 0.96}, "volume_above_measured_percent": -4.9, "vCPU_hours": 1.5, "longest_run": "Our DFT code, HSE06+D3 relaxation (16 atoms, 18 k-points, 9 steps): 1.8 min on 16 vCPUs (Intel Xeon)"}, {"method": "HSEsol", "program": "our DFT code", "values": {"volume": 26.33, "a": 6.131, "b": 6.329, "c": 11.668, "α": 101.75, "β": 97.33, "γ": 104.59}, "minus_measured": {"volume": -0.33, "a": 0.008, "b": 0.036, "c": -0.17, "α": 0.41, "β": -1.06, "γ": 1.38}, "volume_above_measured_percent": -1.3, "vCPU_hours": 6.3, "longest_run": "Our DFT code, HSEsol relaxation (16 atoms, 18 k-points, 11 steps): 17 min on 16 vCPUs (AMD EPYC)"}, {"method": "PBE0", "program": "our DFT code", "values": {"volume": 28.7, "a": 6.296, "b": 6.608, "c": 11.883, "α": 101.38, "β": 97.47, "γ": 105.1}, "minus_measured": {"volume": 2.04, "a": 0.173, "b": 0.315, "c": 0.045, "α": 0.04, "β": -0.92, "γ": 1.89}, "volume_above_measured_percent": 7.6, "vCPU_hours": 9.1, "longest_run": "Our DFT code, PBE0 relaxation (16 atoms, 18 k-points, 19 steps): 28 min on 16 vCPUs (Intel Xeon)"}, {"method": "r²SCAN0", "program": "our DFT code", "values": {"volume": 28.05, "a": 6.252, "b": 6.484, "c": 11.86, "α": 100.87, "β": 98.19, "γ": 104.13}, "minus_measured": {"volume": 1.39, "a": 0.129, "b": 0.191, "c": 0.022, "α": -0.47, "β": -0.2, "γ": 0.92}, "volume_above_measured_percent": 5.2, "vCPU_hours": 1.2, "longest_run": "Our DFT code, r²SCAN0 relaxation (16 atoms, 18 k-points, 9 steps): 85 s on 16 vCPUs (AMD EPYC)"}, {"method": "r²SCANh", "program": "our DFT code", "values": {"volume": 28.01, "a": 6.257, "b": 6.466, "c": 11.845, "α": 101.04, "β": 97.61, "γ": 104.01}, "minus_measured": {"volume": 1.35, "a": 0.134, "b": 0.173, "c": 0.007, "α": -0.3, "β": -0.78, "γ": 0.8}, "volume_above_measured_percent": 5.1, "vCPU_hours": 4.1, "longest_run": "Our DFT code, r²SCANh relaxation (16 atoms, 18 k-points, 8 steps): 8.9 min on 16 vCPUs (AMD EPYC)"}]}, "notes_on_the_results": {"notes_on_several_methods": [{"methods": ["vdW-DF2", "LAK", "B3LYP", "HSE06 in VASP 6.6.1"], "note": "Its relaxation moved far from the starting structure, so its bonding may differ from the real crystal's."}]}}